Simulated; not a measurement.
{"formula": "LuB2", "space_group": "P6/mmm", "property": "cell", "units": {"volume": "Å³ per atom", "a": "Å", "c": "Å"}, "notes": ["The measured volume is a single paper's, mostly at room temperature, and other papers' can differ from it by 1 or 2%.", "A calculated cell leaves out zero-point and thermal expansion, unless its method names them.", "The starting structure is a measured one from the Crystallography Open Database, with 3 atoms in the primitive cell.", "A method without structure_from relaxed the crystal itself. Its time sums all of its runs on this crystal, with any search of magnetic orders. A method with structure_from starts from that ground state, whose runs its time leaves out, and so does one with relaxed_again_from, which then relaxes the crystal by its own method. Runs on elements and free atoms, which many crystals share, are mostly left out too. Machines differ, so like runs' times can differ severalfold. K-points are counted before symmetry."], "measured": [{"quantity": "volume", "value": 11.26, "conditions": "at an unlisted temperature", "source": "High Temperatures-High Pressures 22, 453, 1990; COD 1510749"}, {"quantity": "a", "value": 3.244, "conditions": "at an unlisted temperature", "source": "High Temperatures-High Pressures 22, 453, 1990; COD 1510749"}, {"quantity": "c", "value": 3.706, "conditions": "at an unlisted temperature", "source": "High Temperatures-High Pressures 22, 453, 1990; COD 1510749"}], "calculated": {"learned potentials": [{"method": "MACE-MPA-0 (a learned potential that was trained on PBE), at its own relaxed structure and not DFT's", "program": "UPET 0.3.1; MACE 0.3.16; ASE 3.30", "calculation": "a look by learned potentials", "values": {"volume": 11.15}, "minus_measured": {"volume": -0.11}, "vCPU_hours": 0.26, "longest_run": "The learned potentials MACE-MPA-0, PET-MAD, PET-OMat and PET-OMATPES, relaxation in each (28 atoms): 52 s on 4 vCPUs (AMD EPYC)", "time_is_shared_with": ["PET-MAD", "PET-OMATPES", "PET-OMat"]}, {"method": "PET-MAD (a learned potential that was trained on r²SCAN), at its own relaxed structure and not DFT's", "program": "UPET 0.3.1; MACE 0.3.16; ASE 3.30", "calculation": "a look by learned potentials", "values": {"volume": 11.03}, "minus_measured": {"volume": -0.23}, "vCPU_hours": 0.26, "longest_run": "The learned potentials MACE-MPA-0, PET-MAD, PET-OMat and PET-OMATPES, relaxation in each (28 atoms): 52 s on 4 vCPUs (AMD EPYC)", "time_is_shared_with": ["PET-OMATPES", "PET-OMat", "MACE-MPA-0"]}, {"method": "PET-OMat (a learned potential that was trained on PBE), at its own relaxed structure and not DFT's", "program": "UPET 0.3.1; MACE 0.3.16; ASE 3.30", "calculation": "a look by learned potentials", "values": {"volume": 11.27}, "minus_measured": {"volume": 0.01}, "vCPU_hours": 0.26, "longest_run": "The learned potentials MACE-MPA-0, PET-MAD, PET-OMat and PET-OMATPES, relaxation in each (28 atoms): 52 s on 4 vCPUs (AMD EPYC)", "time_is_shared_with": ["PET-MAD", "PET-OMATPES", "MACE-MPA-0"]}, {"method": "PET-OMATPES (a learned potential that was trained on r²SCAN), at its own relaxed structure and not DFT's", "program": "UPET 0.3.1; MACE 0.3.16; ASE 3.30", "calculation": "a look by learned potentials", "values": {"volume": 11.19}, "minus_measured": {"volume": -0.07}, "vCPU_hours": 0.26, "longest_run": "The learned potentials MACE-MPA-0, PET-MAD, PET-OMat and PET-OMATPES, relaxation in each (28 atoms): 52 s on 4 vCPUs (AMD EPYC)", "time_is_shared_with": ["PET-MAD", "PET-OMat", "MACE-MPA-0"]}], "the local density approximation": [{"method": "LDA", "program": "our DFT code", "values": {"volume": 10.58, "a": 3.181, "c": 3.621}, "minus_measured": {"volume": -0.68, "a": -0.063, "c": -0.085}, "volume_above_measured_percent": -6.0, "vCPU_hours": 0.034, "longest_run": "Our DFT code, LDA relaxation (3 atoms, 7,938 k-points, 5 steps): 8 s on 4 vCPUs (AMD EPYC)"}], "GGAs": [{"method": "AM05", "program": "VASP 6.6.1", "values": {"volume": 10.88, "a": 3.212, "c": 3.655}, "minus_measured": {"volume": -0.38, "a": -0.032, "c": -0.051}, "volume_above_measured_percent": -3.3}, {"method": "BLYP", "program": "our DFT code", "values": {"volume": 11.5, "a": 3.255, "c": 3.76}, "minus_measured": {"volume": 0.24, "a": 0.011, "c": 0.054}, "volume_above_measured_percent": 2.2, "vCPU_hours": 0.067, "longest_run": "Our DFT code, BLYP relaxation (3 atoms, 7,200 k-points, 5 steps): 29 s on 4 vCPUs (Intel Xeon)"}, {"method": "PBE", "program": "VASP 6.6.1", "values": {"volume": 11.21, "a": 3.237, "c": 3.706}, "minus_measured": {"volume": -0.05, "a": -0.007, "c": 0.0}, "volume_above_measured_percent": -0.4}, {"method": "PBE", "program": "our DFT code", "values": {"volume": 11.16, "a": 3.234, "c": 3.698}, "minus_measured": {"volume": -0.1, "a": -0.01, "c": -0.008}, "volume_above_measured_percent": -0.8, "vCPU_hours": 0.033, "longest_run": "Our DFT code, PBE relaxation (3 atoms, 7,938 k-points, 5 steps): 8 s on 4 vCPUs (AMD EPYC)"}, {"method": "PBEsol", "program": "our DFT code", "values": {"volume": 10.86, "a": 3.21, "c": 3.652}, "minus_measured": {"volume": -0.4, "a": -0.034, "c": -0.054}, "volume_above_measured_percent": -3.5, "vCPU_hours": 0.042, "longest_run": "Our DFT code, PBEsol single point (3 atoms, 1,210 k-points, spin-polarised, light settings): 10 s on 4 vCPUs (Intel Xeon)"}, {"method": "PBEsol", "program": "VASP 6.6.1", "values": {"volume": 10.91, "a": 3.213, "c": 3.661}, "minus_measured": {"volume": -0.35, "a": -0.031, "c": -0.045}, "volume_above_measured_percent": -3.1}, {"method": "revPBE", "program": "our DFT code", "values": {"volume": 11.35, "a": 3.251, "c": 3.719}, "minus_measured": {"volume": 0.09, "a": 0.007, "c": 0.013}, "volume_above_measured_percent": 0.8, "vCPU_hours": 0.073, "longest_run": "Our DFT code, revPBE relaxation (3 atoms, 7,200 k-points, 5 steps): 24 s on 4 vCPUs (Intel Xeon)"}, {"method": "RPBE", "program": "our DFT code", "values": {"volume": 11.41, "a": 3.257, "c": 3.726}, "minus_measured": {"volume": 0.15, "a": 0.013, "c": 0.02}, "volume_above_measured_percent": 1.3, "vCPU_hours": 0.036, "longest_run": "Our DFT code, RPBE relaxation (3 atoms, 7,200 k-points, 5 steps): 9 s on 4 vCPUs (AMD EPYC)"}], "GGAs with dispersion forces": [{"method": "BEEF-vdW", "program": "VASP 6.6.1", "values": {"volume": 11.22, "a": 3.236, "c": 3.71}, "minus_measured": {"volume": -0.04, "a": -0.008, "c": 0.004}, "volume_above_measured_percent": -0.4}, {"method": "optB86b-vdW", "program": "VASP 6.6.1", "values": {"volume": 11.07, "a": 3.226, "c": 3.685}, "minus_measured": {"volume": -0.19, "a": -0.018, "c": -0.021}, "volume_above_measured_percent": -1.6}, {"method": "optB88-vdW", "program": "VASP 6.6.1", "values": {"volume": 11.18, "a": 3.232, "c": 3.708}, "minus_measured": {"volume": -0.08, "a": -0.012, "c": 0.002}, "volume_above_measured_percent": -0.7}, {"method": "PBE+D3", "program": "our DFT code", "values": {"volume": 10.87, "a": 3.206, "c": 3.663}, "minus_measured": {"volume": -0.39, "a": -0.038, "c": -0.043}, "volume_above_measured_percent": -3.5, "vCPU_hours": 0.037, "longest_run": "Our DFT code, PBE+D3 relaxation (3 atoms, 7,938 k-points, 5 steps): 9 s on 4 vCPUs (AMD EPYC)"}, {"method": "rev-vdW-DF2", "program": "VASP 6.6.1", "values": {"volume": 11.06, "a": 3.224, "c": 3.687}, "minus_measured": {"volume": -0.2, "a": -0.02, "c": -0.019}, "volume_above_measured_percent": -1.7}, {"method": "revPBE+D3", "program": "our DFT code", "values": {"volume": 10.78, "a": 3.196, "c": 3.655}, "minus_measured": {"volume": -0.48, "a": -0.048, "c": -0.051}, "volume_above_measured_percent": -4.3, "vCPU_hours": 0.043, "longest_run": "Our DFT code, revPBE+D3 single point with band energies (3 atoms, 1,584 k-points, bands at 492 k-points): 12 s on 4 vCPUs (Intel Xeon)"}, {"method": "rVV10", "program": "VASP 6.6.1", "values": {"volume": 11.27, "a": 3.237, "c": 3.725}, "minus_measured": {"volume": 0.01, "a": -0.007, "c": 0.019}, "volume_above_measured_percent": 0.1}, {"method": "vdW-DF-cx", "program": "VASP 6.6.1", "values": {"volume": 11.01, "a": 3.223, "c": 3.671}, "minus_measured": {"volume": -0.25, "a": -0.021, "c": -0.035}, "volume_above_measured_percent": -2.2}, {"method": "vdW-DF2", "program": "VASP 6.6.1", "values": {"volume": 11.63, "a": 3.261, "c": 3.79}, "minus_measured": {"volume": 0.37, "a": 0.017, "c": 0.084}, "volume_above_measured_percent": 3.3}, {"method": "vdW-DF3-opt2", "program": "VASP 6.6.1", "values": {"volume": 11.02, "a": 3.22, "c": 3.683}, "minus_measured": {"volume": -0.24, "a": -0.024, "c": -0.023}, "volume_above_measured_percent": -2.1}], "meta-GGAs": [{"method": "LAK", "program": "VASP 6.6.1", "values": {"volume": 11.35, "a": 3.249, "c": 3.726}, "minus_measured": {"volume": 0.09, "a": 0.005, "c": 0.02}, "volume_above_measured_percent": 0.8}, {"method": "MS2", "program": "VASP 6.6.1", "values": {"volume": 10.98, "a": 3.206, "c": 3.702}, "minus_measured": {"volume": -0.28, "a": -0.038, "c": -0.004}, "volume_above_measured_percent": -2.4}, {"method": "r²SCAN", "program": "our DFT code", "values": {"volume": 11.11, "a": 3.23, "c": 3.691}, "minus_measured": {"volume": -0.15, "a": -0.014, "c": -0.015}, "volume_above_measured_percent": -1.3, "vCPU_hours": 0.049, "longest_run": "Our DFT code, r²SCAN relaxation (3 atoms, 7,938 k-points, 4 steps): 11 s on 4 vCPUs (Intel Xeon 6975P-C)"}, {"method": "r²SCAN", "program": "VASP 6.6.1", "values": {"volume": 11.19, "a": 3.236, "c": 3.703}, "minus_measured": {"volume": -0.07, "a": -0.008, "c": -0.003}, "volume_above_measured_percent": -0.6}, {"method": "r²SCAN", "program": "ABINIT 10.8.3", "values": {"volume": 11.18, "a": 3.236, "c": 3.699}, "minus_measured": {"volume": -0.08, "a": -0.008, "c": -0.007}, "volume_above_measured_percent": -0.7}, {"method": "r²SCAN+D3", "program": "our DFT code", "values": {"volume": 10.98, "a": 3.217, "c": 3.674}, "minus_measured": {"volume": -0.28, "a": -0.027, "c": -0.032}, "volume_above_measured_percent": -2.5, "vCPU_hours": 0.076, "longest_run": "Our DFT code, r²SCAN+D3 single point with band energies (3 atoms, 1,584 k-points, bands at 448 k-points): 10 s on 4 vCPUs (AMD EPYC)"}, {"method": "r²SCAN+D4", "program": "our DFT code", "values": {"volume": 11.01, "a": 3.222, "c": 3.674}, "minus_measured": {"volume": -0.25, "a": -0.022, "c": -0.032}, "volume_above_measured_percent": -2.2, "vCPU_hours": 0.071, "longest_run": "Our DFT code, r²SCAN+D4 single point with band energies (3 atoms, 1,584 k-points, bands at 448 k-points): 14 s on 4 vCPUs (Intel Xeon)"}, {"method": "r²SCAN+rVV10", "program": "our DFT code", "values": {"volume": 11.04, "a": 3.224, "c": 3.68}, "minus_measured": {"volume": -0.22, "a": -0.02, "c": -0.026}, "volume_above_measured_percent": -1.9, "vCPU_hours": 0.083, "longest_run": "Our DFT code, r²SCAN+rVV10 single point with band energies (3 atoms, 1,584 k-points, bands at 448 k-points): 13 s on 4 vCPUs (Intel Xeon)"}, {"method": "SCAN", "program": "VASP 6.6.1", "values": {"volume": 11.04, "a": 3.219, "c": 3.692}, "minus_measured": {"volume": -0.22, "a": -0.025, "c": -0.014}, "volume_above_measured_percent": -1.9}], "hybrid functionals": [{"method": "B3LYP", "program": "our DFT code", "values": {"volume": 11.42, "a": 3.251, "c": 3.745}, "minus_measured": {"volume": 0.16, "a": 0.007, "c": 0.039}, "volume_above_measured_percent": 1.5, "vCPU_hours": 0.8, "longest_run": "Our DFT code, B3LYP relaxation (3 atoms, 900 k-points, 6 steps): 2.8 min on 16 vCPUs (Intel Xeon)"}, {"method": "HSE06", "program": "our DFT code", "values": {"volume": 11.21, "a": 3.237, "c": 3.706}, "minus_measured": {"volume": -0.05, "a": -0.007, "c": 0.0}, "volume_above_measured_percent": -0.4, "vCPU_hours": 0.55, "longest_run": "Our DFT code, HSE06 relaxation (3 atoms, 900 k-points, 5 steps): 1.9 min on 16 vCPUs (AMD EPYC)"}, {"method": "HSE06", "program": "VASP 6.6.1", "values": {"volume": 11.25, "a": 3.231, "c": 3.734}, "minus_measured": {"volume": -0.01, "a": -0.013, "c": 0.028}, "volume_above_measured_percent": -0.1}, {"method": "HSE06+D3", "program": "our DFT code", "values": {"volume": 10.84, "a": 3.202, "c": 3.662}, "minus_measured": {"volume": -0.42, "a": -0.042, "c": -0.044}, "volume_above_measured_percent": -3.7, "vCPU_hours": 0.48, "longest_run": "Our DFT code, HSE06+D3 relaxation (3 atoms, 900 k-points, 5 steps): 90 s on 16 vCPUs (AMD EPYC)"}, {"method": "HSEsol", "program": "our DFT code", "values": {"volume": 11.0, "a": 3.22, "c": 3.676}, "minus_measured": {"volume": -0.26, "a": -0.024, "c": -0.03}, "volume_above_measured_percent": -2.3, "vCPU_hours": 0.36, "longest_run": "Our DFT code, HSEsol relaxation (3 atoms, 900 k-points, 5 steps): 67 s on 16 vCPUs (AMD EPYC)"}, {"method": "PBE0", "program": "our DFT code", "values": {"volume": 11.2, "a": 3.237, "c": 3.701}, "minus_measured": {"volume": -0.06, "a": -0.007, "c": -0.005}, "volume_above_measured_percent": -0.6, "vCPU_hours": 0.63, "longest_run": "Our DFT code, PBE0 relaxation (3 atoms, 900 k-points, 5 steps): 2.2 min on 16 vCPUs (AMD EPYC)"}, {"method": "r²SCAN0", "program": "our DFT code", "values": {"volume": 11.19, "a": 3.236, "c": 3.7}, "minus_measured": {"volume": -0.07, "a": -0.008, "c": -0.006}, "volume_above_measured_percent": -0.6, "vCPU_hours": 0.59, "longest_run": "Our DFT code, r²SCAN0 relaxation (3 atoms, 900 k-points, 5 steps): 2.0 min on 16 vCPUs (Intel Xeon)"}, {"method": "r²SCANh", "program": "our DFT code", "values": {"volume": 11.15, "a": 3.233, "c": 3.693}, "minus_measured": {"volume": -0.11, "a": -0.011, "c": -0.013}, "volume_above_measured_percent": -1.0, "vCPU_hours": 0.92, "longest_run": "Our DFT code, r²SCANh relaxation (3 atoms, 900 k-points, 5 steps): 3.2 min on 16 vCPUs (Intel Xeon)"}]}, "without_a_value": [{"methods": ["revTPSS in VASP"], "why": "Our set-up doesn't run it."}, {"methods": ["r²SCAN-L in VASP"], "why": "Our set-up doesn't run it."}, {"methods": ["OFR2 in VASP"], "why": "Our set-up doesn't run it."}]}